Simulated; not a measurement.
{"formula": "Fe2B", "space_group": "I4/mcm", "property": "cell", "units": {"volume": "Å³ per atom", "a": "Å", "c": "Å"}, "notes": ["The measured volume is a single paper's, mostly at room temperature, and other papers' can differ from it by 1 or 2%.", "A calculated cell leaves out zero-point and thermal expansion, unless its method names them.", "The starting structure is a measured one from the Crystallography Open Database, with 6 atoms in the primitive cell.", "Each ground state has the lowest of a few collinear magnetic orders, which needn't be the real crystal's.", "A method without structure_from relaxed the crystal itself. Its time sums all of its runs on this crystal, with any search of magnetic orders. A method with structure_from starts from that ground state, whose runs its time leaves out, and so does one with relaxed_again_from, which then relaxes the crystal by its own method. Runs on elements and free atoms, which many crystals share, are mostly left out too. Machines differ, so like runs' times can differ severalfold. K-points are counted before symmetry."], "measured": [{"quantity": "volume", "value": 9.24, "conditions": "at an unlisted temperature", "source": "Anisotropy in single-crystal refractory compounds, Proceedings of an international symposium 1, 3, 1968; COD 1511153"}, {"quantity": "a", "value": 5.109, "conditions": "at an unlisted temperature", "source": "Anisotropy in single-crystal refractory compounds, Proceedings of an international symposium 1, 3, 1968; COD 1511153"}, {"quantity": "c", "value": 4.249, "conditions": "at an unlisted temperature", "source": "Anisotropy in single-crystal refractory compounds, Proceedings of an international symposium 1, 3, 1968; COD 1511153"}], "calculated": {"learned potentials": [{"method": "MACE-MPA-0 (a learned potential that was trained on PBE), at its own relaxed structure and not DFT's", "program": "UPET 0.3.1; MACE 0.3.16; ASE 3.30", "calculation": "a look by learned potentials", "values": {"volume": 9.02}, "minus_measured": {"volume": -0.22}, "vCPU_hours": 0.41, "longest_run": "The learned potentials MACE-MPA-0, PET-MAD, PET-OMat and PET-OMATPES, relaxation in each (28 atoms): 47 s on 4 vCPUs (AMD EPYC)", "time_is_shared_with": ["PET-OMATPES", "PET-OMat"]}, {"method": "PET-OMat (a learned potential that was trained on PBE), at its own relaxed structure and not DFT's", "program": "UPET 0.3.1; MACE 0.3.16; ASE 3.30", "calculation": "a look by learned potentials", "values": {"volume": 9.03}, "minus_measured": {"volume": -0.21}, "vCPU_hours": 0.41, "longest_run": "The learned potentials MACE-MPA-0, PET-MAD, PET-OMat and PET-OMATPES, relaxation in each (28 atoms): 47 s on 4 vCPUs (AMD EPYC)", "time_is_shared_with": ["PET-OMATPES", "MACE-MPA-0"]}, {"method": "PET-OMATPES (a learned potential that was trained on r²SCAN), at its own relaxed structure and not DFT's", "program": "UPET 0.3.1; MACE 0.3.16; ASE 3.30", "calculation": "a look by learned potentials", "values": {"volume": 9.1}, "minus_measured": {"volume": -0.14}, "vCPU_hours": 0.41, "longest_run": "The learned potentials MACE-MPA-0, PET-MAD, PET-OMat and PET-OMATPES, relaxation in each (28 atoms): 47 s on 4 vCPUs (AMD EPYC)", "time_is_shared_with": ["PET-OMat", "MACE-MPA-0"]}], "the local density approximation": [{"method": "LDA", "program": "our DFT code", "values": {"volume": 8.23, "a": 4.929, "c": 4.066}, "minus_measured": {"volume": -1.01, "a": -0.18, "c": -0.183}, "volume_above_measured_percent": -10.9, "magnetic_order": "ferromagnetic", "vCPU_hours": 1.2, "longest_run": "Our DFT code, LDA single point (6 atoms, 9×9×9 k-mesh, spin-polarised, light settings): 49 s on 4 vCPUs (AMD EPYC)"}], "GGAs": [{"method": "AM05", "program": "VASP 6.6.1", "values": {"volume": 8.55, "a": 4.98, "c": 4.139}, "minus_measured": {"volume": -0.69, "a": -0.129, "c": -0.11}, "volume_above_measured_percent": -7.5, "magnetic_order": "ferromagnetic"}, {"method": "BLYP", "program": "our DFT code", "values": {"volume": 9.37, "a": 5.105, "c": 4.315}, "minus_measured": {"volume": 0.13, "a": -0.004, "c": 0.066}, "volume_above_measured_percent": 1.4, "magnetic_order": "ferromagnetic", "vCPU_hours": 0.35, "longest_run": "Our DFT code, BLYP single point (12 atoms, 288 k-points, spin-polarised, light settings): 1.9 min on 4 vCPUs (AMD EPYC)"}, {"method": "PBE", "program": "VASP 6.6.1", "values": {"volume": 9.0, "a": 5.053, "c": 4.231}, "minus_measured": {"volume": -0.24, "a": -0.056, "c": -0.018}, "volume_above_measured_percent": -2.6, "magnetic_order": "ferromagnetic"}, {"method": "PBE", "program": "our DFT code", "values": {"volume": 8.99, "a": 5.048, "c": 4.232}, "minus_measured": {"volume": -0.25, "a": -0.061, "c": -0.017}, "volume_above_measured_percent": -2.8, "magnetic_order": "ferromagnetic", "vCPU_hours": 0.42, "longest_run": "Our DFT code, PBE single point (6 atoms, 9×9×9 k-mesh, spin-polarised, light settings): 29 s on 4 vCPUs (Intel Xeon)"}, {"method": "PBEsol", "program": "our DFT code", "values": {"volume": 8.6, "a": 4.984, "c": 4.156}, "minus_measured": {"volume": -0.64, "a": -0.125, "c": -0.093}, "volume_above_measured_percent": -6.9, "magnetic_order": "ferromagnetic", "vCPU_hours": 0.69, "longest_run": "Our DFT code, PBEsol single point (6 atoms, 9×9×9 k-mesh, spin-polarised, light settings): 56 s on 16 vCPUs (AMD EPYC)"}, {"method": "PBEsol", "program": "VASP 6.6.1", "values": {"volume": 8.61, "a": 4.984, "c": 4.159}, "minus_measured": {"volume": -0.63, "a": -0.125, "c": -0.09}, "volume_above_measured_percent": -6.8, "magnetic_order": "ferromagnetic"}, {"method": "revPBE", "program": "our DFT code", "values": {"volume": 9.18, "a": 5.082, "c": 4.263}, "minus_measured": {"volume": -0.06, "a": -0.027, "c": 0.014}, "volume_above_measured_percent": -0.7, "magnetic_order": "ferromagnetic", "vCPU_hours": 0.43, "longest_run": "Our DFT code, revPBE single point (12 atoms, 288 k-points, spin-polarised, light settings): 2.4 min on 4 vCPUs (Intel Xeon)"}, {"method": "RPBE", "program": "our DFT code", "values": {"volume": 9.25, "a": 5.097, "c": 4.273}, "minus_measured": {"volume": 0.01, "a": -0.012, "c": 0.024}, "volume_above_measured_percent": 0.1, "magnetic_order": "ferromagnetic", "vCPU_hours": 0.27, "longest_run": "Our DFT code, RPBE single point with band energies (6 atoms, 12×12×12 k-mesh, bands at 349 k-points, spin-polarised): 13 s on 4 vCPUs (AMD EPYC)"}], "GGAs with dispersion forces": [{"method": "BEEF-vdW", "program": "VASP 6.6.1", "values": {"volume": 9.16, "a": 5.082, "c": 4.258}, "minus_measured": {"volume": -0.08, "a": -0.027, "c": 0.009}, "volume_above_measured_percent": -0.8, "magnetic_order": "ferromagnetic"}, {"method": "optB86b-vdW", "program": "VASP 6.6.1", "values": {"volume": 8.84, "a": 5.023, "c": 4.204}, "minus_measured": {"volume": -0.4, "a": -0.086, "c": -0.045}, "volume_above_measured_percent": -4.4, "magnetic_order": "ferromagnetic"}, {"method": "optB88-vdW", "program": "VASP 6.6.1", "values": {"volume": 8.98, "a": 5.045, "c": 4.236}, "minus_measured": {"volume": -0.26, "a": -0.064, "c": -0.013}, "volume_above_measured_percent": -2.8, "magnetic_order": "ferromagnetic"}, {"method": "PBE+D3", "program": "our DFT code", "values": {"volume": 8.74, "a": 5.006, "c": 4.183}, "minus_measured": {"volume": -0.5, "a": -0.103, "c": -0.066}, "volume_above_measured_percent": -5.5, "magnetic_order": "ferromagnetic", "vCPU_hours": 0.68, "longest_run": "Our DFT code, PBE+D3 single point (6 atoms, 9×9×9 k-mesh, spin-polarised, light settings): 65 s on 4 vCPUs (Intel Xeon)"}, {"method": "rev-vdW-DF2", "program": "VASP 6.6.1", "values": {"volume": 8.84, "a": 5.022, "c": 4.204}, "minus_measured": {"volume": -0.4, "a": -0.087, "c": -0.045}, "volume_above_measured_percent": -4.4, "magnetic_order": "ferromagnetic"}, {"method": "revPBE+D3", "program": "our DFT code", "values": {"volume": 8.68, "a": 4.997, "c": 4.172}, "minus_measured": {"volume": -0.56, "a": -0.112, "c": -0.077}, "volume_above_measured_percent": -6.1, "magnetic_order": "ferromagnetic", "vCPU_hours": 0.53, "longest_run": "Our DFT code, revPBE+D3 single point (6 atoms, 9×9×9 k-mesh, spin-polarised, light settings): 47 s on 4 vCPUs (AMD EPYC)"}, {"method": "rVV10", "program": "VASP 6.6.1", "values": {"volume": 9.04, "a": 5.063, "c": 4.231}, "minus_measured": {"volume": -0.2, "a": -0.046, "c": -0.018}, "volume_above_measured_percent": -2.2, "magnetic_order": "ferromagnetic"}, {"method": "vdW-DF-cx", "program": "VASP 6.6.1", "values": {"volume": 8.74, "a": 5.008, "c": 4.184}, "minus_measured": {"volume": -0.5, "a": -0.101, "c": -0.065}, "volume_above_measured_percent": -5.4, "magnetic_order": "ferromagnetic"}, {"method": "vdW-DF2", "program": "VASP 6.6.1", "values": {"volume": 9.52, "a": 5.135, "c": 4.331}, "minus_measured": {"volume": 0.28, "a": 0.026, "c": 0.082}, "volume_above_measured_percent": 3.0, "magnetic_order": "ferromagnetic"}, {"method": "vdW-DF3-opt2", "program": "VASP 6.6.1", "values": {"volume": 8.8, "a": 5.016, "c": 4.196}, "minus_measured": {"volume": -0.44, "a": -0.093, "c": -0.053}, "volume_above_measured_percent": -4.8, "magnetic_order": "ferromagnetic"}], "meta-GGAs": [{"method": "LAK", "program": "VASP 6.6.1", "values": {"volume": 9.63, "a": 5.206, "c": 4.265}, "minus_measured": {"volume": 0.39, "a": 0.097, "c": 0.016}, "volume_above_measured_percent": 4.2, "magnetic_order": "ferromagnetic"}, {"method": "MS2", "program": "VASP 6.6.1", "notes": ["In our tests on magnetic metals, MS2's runs in VASP on one structure settled in states up to 0.17 eV per atom apart."], "values": {"volume": 8.96, "a": 5.026, "c": 4.256}, "minus_measured": {"volume": -0.28, "a": -0.083, "c": 0.007}, "volume_above_measured_percent": -3.1, "magnetic_order": "ferromagnetic"}, {"method": "revTPSS", "program": "VASP 6.6.1", "values": {"volume": 8.75, "a": 5.005, "c": 4.191}, "minus_measured": {"volume": -0.49, "a": -0.104, "c": -0.058}, "volume_above_measured_percent": -5.3, "magnetic_order": "ferromagnetic"}, {"method": "r²SCAN", "program": "our DFT code", "values": {"volume": 9.15, "a": 5.09, "c": 4.238}, "minus_measured": {"volume": -0.09, "a": -0.019, "c": -0.011}, "volume_above_measured_percent": -1.0, "magnetic_order": "ferromagnetic", "vCPU_hours": 0.48, "H100_GPU_hours": 0.00097, "longest_run": "Our DFT code, r²SCAN single point (6 atoms, 12×12×12 k-mesh, spin-polarised): 33 s on 4 vCPUs (Intel Xeon)"}, {"method": "r²SCAN", "program": "VASP 6.6.1", "values": {"volume": 9.14, "a": 5.091, "c": 4.234}, "minus_measured": {"volume": -0.1, "a": -0.018, "c": -0.015}, "volume_above_measured_percent": -1.1, "magnetic_order": "ferromagnetic"}, {"method": "r²SCAN", "program": "ABINIT 10.8.3", "values": {"volume": 9.16, "a": 5.093, "c": 4.237}, "minus_measured": {"volume": -0.08, "a": -0.016, "c": -0.012}, "volume_above_measured_percent": -0.9, "magnetic_order": "ferromagnetic"}, {"method": "r²SCAN+D3", "program": "our DFT code", "values": {"volume": 9.04, "a": 5.071, "c": 4.218}, "minus_measured": {"volume": -0.2, "a": -0.038, "c": -0.031}, "volume_above_measured_percent": -2.2, "magnetic_order": "ferromagnetic", "vCPU_hours": 0.38, "longest_run": "Our DFT code, r²SCAN+D3 single point (6 atoms, 12×12×12 k-mesh, spin-polarised): 11 s on 4 vCPUs (AMD EPYC)"}, {"method": "r²SCAN+D4", "program": "our DFT code", "values": {"volume": 9.06, "a": 5.074, "c": 4.223}, "minus_measured": {"volume": -0.18, "a": -0.035, "c": -0.026}, "volume_above_measured_percent": -2.0, "magnetic_order": "ferromagnetic", "vCPU_hours": 0.39, "longest_run": "Our DFT code, r²SCAN+D4 single point (6 atoms, 12×12×12 k-mesh, spin-polarised): 16 s on 4 vCPUs (Intel Xeon)"}, {"method": "r²SCAN+rVV10", "program": "our DFT code", "values": {"volume": 9.08, "a": 5.078, "c": 4.225}, "minus_measured": {"volume": -0.16, "a": -0.031, "c": -0.024}, "volume_above_measured_percent": -1.8, "magnetic_order": "ferromagnetic", "vCPU_hours": 0.43, "longest_run": "Our DFT code, r²SCAN+rVV10 single point (24 atoms, 192 k-points, spin-polarised, light settings): 15 s on 16 vCPUs (AMD EPYC)"}], "hybrid functionals": [{"method": "B3LYP", "program": "our DFT code", "values": {"volume": 9.6, "a": 5.14, "c": 4.362}, "minus_measured": {"volume": 0.36, "a": 0.031, "c": 0.113}, "volume_above_measured_percent": 3.9, "magnetic_order": "ferromagnetic", "vCPU_hours": 11, "H100_GPU_hours": 0.00097, "longest_run": "Our DFT code, B3LYP relaxation (12 atoms, 108 k-points, spin-polarised, 6 steps): 14 min on 16 vCPUs (AMD EPYC)"}, {"method": "HSE06", "program": "our DFT code", "values": {"volume": 9.55, "a": 5.201, "c": 4.238}, "minus_measured": {"volume": 0.31, "a": 0.092, "c": -0.011}, "volume_above_measured_percent": 3.4, "magnetic_order": "ferromagnetic", "vCPU_hours": 5.7, "H100_GPU_hours": 0.00097, "longest_run": "Our DFT code, HSE06 relaxation (12 atoms, 108 k-points, spin-polarised, 6 steps): 7.3 min on 16 vCPUs (AMD EPYC)"}, {"method": "HSE06+D3", "program": "our DFT code", "values": {"volume": 9.11, "a": 5.062, "c": 4.265}, "minus_measured": {"volume": -0.13, "a": -0.047, "c": 0.016}, "volume_above_measured_percent": -1.5, "magnetic_order": "ferromagnetic", "vCPU_hours": 4.4, "longest_run": "Our DFT code, HSE06+D3 relaxation (12 atoms, 108 k-points, spin-polarised, 6 steps): 5.0 min on 16 vCPUs (AMD EPYC)"}, {"method": "HSEsol", "program": "our DFT code", "values": {"volume": 9.16, "a": 5.083, "c": 4.254}, "minus_measured": {"volume": -0.08, "a": -0.026, "c": 0.005}, "volume_above_measured_percent": -0.9, "magnetic_order": "ferromagnetic", "vCPU_hours": 3.9, "H100_GPU_hours": 0.00097, "longest_run": "Our DFT code, HSEsol relaxation (12 atoms, 108 k-points, spin-polarised, 5 steps): 5.2 min on 16 vCPUs (AMD EPYC)"}, {"method": "PBE0", "program": "our DFT code", "values": {"volume": 9.36, "a": 5.108, "c": 4.305}, "minus_measured": {"volume": 0.12, "a": -0.001, "c": 0.056}, "volume_above_measured_percent": 1.3, "magnetic_order": "ferromagnetic", "vCPU_hours": 9.9, "H100_GPU_hours": 0.00097, "longest_run": "Our DFT code, PBE0 relaxation (12 atoms, 108 k-points, spin-polarised, 6 steps): 13 min on 16 vCPUs (AMD EPYC)"}, {"method": "r²SCAN0", "program": "our DFT code", "values": {"volume": 9.67, "a": 5.266, "c": 4.185}, "minus_measured": {"volume": 0.43, "a": 0.157, "c": -0.064}, "volume_above_measured_percent": 4.7, "magnetic_order": "ferromagnetic", "vCPU_hours": 12, "H100_GPU_hours": 0.00097, "longest_run": "Our DFT code, r²SCAN0 relaxation (12 atoms, 108 k-points, spin-polarised, 6 steps): 16 min on 16 vCPUs (AMD EPYC)"}, {"method": "r²SCANh", "program": "our DFT code", "values": {"volume": 9.25, "a": 5.088, "c": 4.289}, "minus_measured": {"volume": 0.01, "a": -0.021, "c": 0.04}, "volume_above_measured_percent": 0.1, "magnetic_order": "ferromagnetic", "vCPU_hours": 5.9, "H100_GPU_hours": 0.00097, "longest_run": "Our DFT code, r²SCANh relaxation (12 atoms, 108 k-points, spin-polarised, 5 steps): 6.7 min on 16 vCPUs (Intel Xeon)"}]}, "without_a_value": [{"methods": ["PBE+U in our DFT code"], "why": "Our set-up doesn't run it: PBE+U's Hubbard U and elements' energies were fitted to oxides, and don't hold in an alloy."}, {"methods": ["SCAN in VASP"], "why": "Our set-up doesn't run it."}, {"methods": ["r²SCAN-L in VASP"], "why": "It gave no result. The electrons settled in another state when the bands were calculated."}, {"methods": ["OFR2 in VASP"], "why": "Our set-up doesn't run it."}]}